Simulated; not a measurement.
{"formula": "LaIn3", "space_group": "Pm-3m", "property": "Sommerfeld coefficient", "units": {"Sommerfeld coefficient": "mJ/(mol K²)"}, "notes": ["A measured coefficient includes the enhancement of the electrons' mass by phonons and by spin fluctuations.", "A value from a ground state's bands leaves out spin–orbit coupling.", "The starting structure is a calculated one from the Materials Project, with 4 atoms in the primitive cell.", "A method without structure_from relaxed the crystal itself. Its time sums all of its runs on this crystal, with any search of magnetic orders. A method with structure_from starts from that ground state, whose runs its time leaves out, and so does one with relaxed_again_from, which then relaxes the crystal by its own method. Runs on elements and free atoms, which many crystals share, are mostly left out too. Machines differ, so like runs' times can differ severalfold. K-points are counted before symmetry."], "measured": [{"quantity": "Sommerfeld coefficient", "value": 6.3, "source": "quoted by Bittar et al., arXiv:1107.2587, 2011"}], "calculated": {"the local density approximation": [{"method": "LDA's bands alone, averaged over about 0.1 eV", "program": "our DFT code", "values": {"Sommerfeld coefficient": 5.52}, "minus_measured": {"Sommerfeld coefficient": -0.78}, "vCPU_hours": 0.062, "longest_run": "Our DFT code, LDA single point (8 atoms, 216 k-points, spin-polarised, light settings): 8 s on 4 vCPUs (Intel Xeon)"}], "GGAs": [{"method": "AM05's bands alone, averaged over about 0.1 eV", "program": "VASP 6.6.1", "values": {"Sommerfeld coefficient": 5.08}, "minus_measured": {"Sommerfeld coefficient": -1.22}}, {"method": "BLYP's bands alone, averaged over about 0.1 eV", "program": "our DFT code", "values": {"Sommerfeld coefficient": 6.08}, "minus_measured": {"Sommerfeld coefficient": -0.22}, "vCPU_hours": 0.057, "longest_run": "Our DFT code, BLYP relaxation (4 atoms, 2,048 k-points, 2 steps): 10 s on 4 vCPUs (Intel Xeon)"}, {"method": "PBE's bands alone, averaged over about 0.1 eV", "program": "our DFT code", "values": {"Sommerfeld coefficient": 5.82}, "minus_measured": {"Sommerfeld coefficient": -0.48}, "vCPU_hours": 0.078, "longest_run": "Our DFT code, PBE single point (8 atoms, 216 k-points, spin-polarised, light settings): 11 s on 4 vCPUs (Intel Xeon)"}, {"method": "PBEsol's bands alone, averaged over about 0.1 eV", "program": "our DFT code", "values": {"Sommerfeld coefficient": 5.61}, "minus_measured": {"Sommerfeld coefficient": -0.69}, "vCPU_hours": 0.063, "longest_run": "Our DFT code, PBEsol relaxation (4 atoms, 500 k-points, 4 steps): 8 s on 4 vCPUs (AMD EPYC)"}, {"method": "revPBE's bands alone, averaged over about 0.1 eV", "program": "our DFT code", "values": {"Sommerfeld coefficient": 5.9}, "minus_measured": {"Sommerfeld coefficient": -0.4}, "vCPU_hours": 0.062, "longest_run": "Our DFT code, revPBE single point (8 atoms, 216 k-points, spin-polarised, light settings): 9 s on 4 vCPUs (Intel Xeon)"}, {"method": "RPBE's bands alone, averaged over about 0.1 eV", "program": "our DFT code", "values": {"Sommerfeld coefficient": 5.93}, "minus_measured": {"Sommerfeld coefficient": -0.37}, "vCPU_hours": 0.072, "longest_run": "Our DFT code, RPBE relaxation (4 atoms, 500 k-points, 5 steps): 8 s on 4 vCPUs (Intel Xeon)"}], "GGAs with dispersion forces": [{"method": "BEEF-vdW's bands alone, averaged over about 0.1 eV", "program": "VASP 6.6.1", "values": {"Sommerfeld coefficient": 5.27}, "minus_measured": {"Sommerfeld coefficient": -1.03}}, {"method": "optB86b-vdW's bands alone, averaged over about 0.1 eV", "program": "VASP 6.6.1", "values": {"Sommerfeld coefficient": 5.05}, "minus_measured": {"Sommerfeld coefficient": -1.25}}, {"method": "optB88-vdW's bands alone, averaged over about 0.1 eV", "program": "VASP 6.6.1", "values": {"Sommerfeld coefficient": 5.04}, "minus_measured": {"Sommerfeld coefficient": -1.26}}, {"method": "PBE+D3's bands alone, averaged over about 0.1 eV", "program": "our DFT code", "values": {"Sommerfeld coefficient": 5.66}, "minus_measured": {"Sommerfeld coefficient": -0.64}, "vCPU_hours": 0.073, "longest_run": "Our DFT code, PBE+D3 relaxation (4 atoms, 2,048 k-points, 4 steps): 11 s on 4 vCPUs (Intel Xeon)"}, {"method": "rev-vdW-DF2's bands alone, averaged over about 0.1 eV", "program": "VASP 6.6.1", "values": {"Sommerfeld coefficient": 5.05}, "minus_measured": {"Sommerfeld coefficient": -1.25}}, {"method": "revPBE+D3's bands alone, averaged over about 0.1 eV", "program": "our DFT code", "values": {"Sommerfeld coefficient": 5.6}, "minus_measured": {"Sommerfeld coefficient": -0.7}, "vCPU_hours": 0.079, "longest_run": "Our DFT code, revPBE+D3 single point (8 atoms, 216 k-points, spin-polarised, light settings): 10 s on 4 vCPUs (Intel Xeon)"}, {"method": "rVV10's bands alone, averaged over about 0.1 eV", "program": "VASP 6.6.1", "values": {"Sommerfeld coefficient": 5.05}, "minus_measured": {"Sommerfeld coefficient": -1.25}}, {"method": "vdW-DF-cx's bands alone, averaged over about 0.1 eV", "program": "VASP 6.6.1", "values": {"Sommerfeld coefficient": 5.05}, "minus_measured": {"Sommerfeld coefficient": -1.25}}, {"method": "vdW-DF2's bands alone, averaged over about 0.1 eV", "program": "VASP 6.6.1", "values": {"Sommerfeld coefficient": 6.55}, "minus_measured": {"Sommerfeld coefficient": 0.25}}, {"method": "vdW-DF3-opt2's bands alone, averaged over about 0.1 eV", "program": "VASP 6.6.1", "values": {"Sommerfeld coefficient": 5.04}, "minus_measured": {"Sommerfeld coefficient": -1.26}}], "meta-GGAs": [{"method": "LAK's bands alone, averaged over about 0.1 eV", "program": "VASP 6.6.1", "values": {"Sommerfeld coefficient": 4.84}, "minus_measured": {"Sommerfeld coefficient": -1.46}}, {"method": "MS2's bands alone, averaged over about 0.1 eV", "program": "VASP 6.6.1", "values": {"Sommerfeld coefficient": 4.92}, "minus_measured": {"Sommerfeld coefficient": -1.38}}, {"method": "revTPSS's bands alone, averaged over about 0.1 eV", "program": "VASP 6.6.1", "values": {"Sommerfeld coefficient": 5.08}, "minus_measured": {"Sommerfeld coefficient": -1.22}}, {"method": "r²SCAN's bands alone, averaged over about 0.1 eV", "program": "our DFT code", "values": {"Sommerfeld coefficient": 5.43}, "minus_measured": {"Sommerfeld coefficient": -0.87}, "vCPU_hours": 0.082, "longest_run": "Our DFT code, r²SCAN relaxation (4 atoms, 2,048 k-points, 4 steps): 14 s on 4 vCPUs (Intel Xeon)"}, {"method": "r²SCAN's bands alone, averaged over about 0.1 eV", "program": "VASP 6.6.1", "values": {"Sommerfeld coefficient": 4.83}, "minus_measured": {"Sommerfeld coefficient": -1.47}}, {"method": "r²SCAN+D3's bands alone, averaged over about 0.1 eV", "program": "our DFT code", "values": {"Sommerfeld coefficient": 5.33}, "minus_measured": {"Sommerfeld coefficient": -0.97}, "vCPU_hours": 0.08, "longest_run": "Our DFT code, r²SCAN+D3 relaxation (4 atoms, 2,048 k-points, 4 steps): 15 s on 4 vCPUs (Intel Xeon)"}, {"method": "r²SCAN+D4's bands alone, averaged over about 0.1 eV", "program": "our DFT code", "values": {"Sommerfeld coefficient": 5.37}, "minus_measured": {"Sommerfeld coefficient": -0.93}, "vCPU_hours": 0.084, "longest_run": "Our DFT code, r²SCAN+D4 relaxation (4 atoms, 2,048 k-points, 4 steps): 15 s on 4 vCPUs (Intel Xeon)"}, {"method": "r²SCAN+rVV10's bands alone, averaged over about 0.1 eV", "program": "our DFT code", "values": {"Sommerfeld coefficient": 5.33}, "minus_measured": {"Sommerfeld coefficient": -0.97}, "vCPU_hours": 0.09, "longest_run": "Our DFT code, r²SCAN+rVV10 single point (8 atoms, 216 k-points, spin-polarised, light settings): 9 s on 4 vCPUs (Intel Xeon)"}, {"method": "SCAN's bands alone, averaged over about 0.1 eV", "program": "VASP 6.6.1", "values": {"Sommerfeld coefficient": 4.66}, "minus_measured": {"Sommerfeld coefficient": -1.64}}]}, "without_a_value": [{"methods": ["OFR2 in VASP"], "why": "Our set-up doesn't run it."}]}